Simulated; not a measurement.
{"formula": "Pb2Nb2O3(SeO3)4", "space_group": "C2/c", "property": "cell", "units": {"volume": "Å³ per atom", "a": "Å", "b": "Å", "c": "Å", "β": "degrees"}, "notes": ["The measured volume is a single paper's, mostly at room temperature, and other papers' can differ from it by 1 or 2%.", "A calculated cell leaves out zero-point and thermal expansion, unless its method names them.", "The starting structure is a measured one from the Crystallography Open Database, with 46 atoms in the primitive cell.", "The measured cell has been carried to the calculated one's setting, which needn't be its paper's.", "A method without structure_from relaxed the crystal itself. Its time sums all of its runs on this crystal, with any search of magnetic orders. A method with structure_from starts from that ground state, whose runs its time leaves out, and so does one with relaxed_again_from, which then relaxes the crystal by its own method. Runs on elements and free atoms, which many crystals share, are mostly left out too. Machines differ, so like runs' times can differ severalfold. K-points are counted before symmetry."], "measured": [{"quantity": "volume", "value": 15.45, "conditions": "at an unlisted temperature", "source": "Li et al., Inorganic Chemistry, 2010; COD 4315915"}, {"quantity": "a", "value": 26.493, "conditions": "at an unlisted temperature", "source": "Li et al., Inorganic Chemistry, 2010; COD 4315915"}, {"quantity": "b", "value": 7.001, "conditions": "at an unlisted temperature", "source": "Li et al., Inorganic Chemistry, 2010; COD 4315915"}, {"quantity": "c", "value": 7.686, "conditions": "at an unlisted temperature", "source": "Li et al., Inorganic Chemistry, 2010; COD 4315915"}, {"quantity": "β", "value": 94.5, "conditions": "at an unlisted temperature", "source": "Li et al., Inorganic Chemistry, 2010; COD 4315915"}], "calculated": {"the local density approximation": [{"method": "LDA", "program": "our DFT code", "values": {"volume": 14.77, "a": 26.401, "b": 6.853, "c": 7.527, "β": 93.79}, "minus_measured": {"volume": -0.68, "a": -0.092, "b": -0.148, "c": -0.159, "β": -0.71}, "volume_above_measured_percent": -4.4, "vCPU_hours": 0.73, "longest_run": "Our DFT code, LDA single point with band energies (46 atoms, 15 k-points, bands at 42 k-points): 56 s on 16 vCPUs (Intel Xeon)"}], "GGAs": [{"method": "AM05", "program": "VASP 6.6.1", "values": {"volume": 16.01, "a": 26.768, "b": 7.138, "c": 7.73, "β": 94.23}, "minus_measured": {"volume": 0.56, "a": 0.275, "b": 0.137, "c": 0.044, "β": -0.27}, "volume_above_measured_percent": 3.6}, {"method": "BLYP", "program": "our DFT code", "values": {"volume": 17.35, "a": 27.34, "b": 7.344, "c": 7.972, "β": 94.23}, "minus_measured": {"volume": 1.9, "a": 0.847, "b": 0.343, "c": 0.286, "β": -0.27}, "volume_above_measured_percent": 12.3, "vCPU_hours": 0.8, "longest_run": "Our DFT code, BLYP relaxation (46 atoms, 15 k-points, 11 steps): 92 s on 16 vCPUs (AMD EPYC)"}, {"method": "PBE", "program": "VASP 6.6.1", "values": {"volume": 16.58, "a": 27.01, "b": 7.224, "c": 7.839, "β": 94.26}, "minus_measured": {"volume": 1.13, "a": 0.517, "b": 0.223, "c": 0.153, "β": -0.24}, "volume_above_measured_percent": 7.3}, {"method": "PBE", "program": "our DFT code", "values": {"volume": 16.56, "a": 26.996, "b": 7.216, "c": 7.842, "β": 94.26}, "minus_measured": {"volume": 1.11, "a": 0.503, "b": 0.215, "c": 0.156, "β": -0.24}, "volume_above_measured_percent": 7.2, "vCPU_hours": 0.66, "longest_run": "Our DFT code, PBE single point with band energies (46 atoms, 15 k-points, bands at 39 k-points): 51 s on 16 vCPUs (Intel Xeon)"}, {"method": "PBEsol", "program": "our DFT code", "values": {"volume": 15.55, "a": 26.669, "b": 7.023, "c": 7.656, "β": 94.04}, "minus_measured": {"volume": 0.1, "a": 0.176, "b": 0.022, "c": -0.03, "β": -0.46}, "volume_above_measured_percent": 0.7, "vCPU_hours": 1.1, "longest_run": "Our DFT code, PBEsol relaxation (46 atoms, 15 k-points, 8 steps): 2.1 min on 16 vCPUs (Intel Xeon)"}, {"method": "PBEsol", "program": "VASP 6.6.1", "values": {"volume": 15.58, "a": 26.695, "b": 7.027, "c": 7.661, "β": 93.97}, "minus_measured": {"volume": 0.13, "a": 0.202, "b": 0.026, "c": -0.025, "β": -0.53}, "volume_above_measured_percent": 0.9}, {"method": "revPBE", "program": "our DFT code", "values": {"volume": 17.49, "a": 27.175, "b": 7.382, "c": 8.043, "β": 94.36}, "minus_measured": {"volume": 2.04, "a": 0.682, "b": 0.381, "c": 0.357, "β": -0.14}, "volume_above_measured_percent": 13.2, "vCPU_hours": 0.69, "longest_run": "Our DFT code, revPBE single point with band energies (46 atoms, 15 k-points, bands at 38 k-points): 41 s on 16 vCPUs (AMD EPYC)"}, {"method": "RPBE", "program": "our DFT code", "values": {"volume": 17.8, "a": 27.199, "b": 7.414, "c": 8.146, "β": 94.4}, "minus_measured": {"volume": 2.35, "a": 0.706, "b": 0.413, "c": 0.46, "β": -0.1}, "volume_above_measured_percent": 15.2, "vCPU_hours": 0.79, "longest_run": "Our DFT code, RPBE relaxation (46 atoms, 15 k-points, 12 steps): 61 s on 16 vCPUs (AMD EPYC)"}], "GGAs with dispersion forces": [{"method": "BEEF-vdW", "program": "VASP 6.6.1", "values": {"volume": 16.81, "a": 26.987, "b": 7.242, "c": 7.934, "β": 94.4}, "minus_measured": {"volume": 1.36, "a": 0.494, "b": 0.241, "c": 0.248, "β": -0.1}, "volume_above_measured_percent": 8.8}, {"method": "optB86b-vdW", "program": "VASP 6.6.1", "values": {"volume": 15.64, "a": 26.694, "b": 7.027, "c": 7.691, "β": 94.01}, "minus_measured": {"volume": 0.19, "a": 0.201, "b": 0.026, "c": 0.005, "β": -0.49}, "volume_above_measured_percent": 1.3}, {"method": "optB88-vdW", "program": "VASP 6.6.1", "values": {"volume": 15.79, "a": 26.803, "b": 7.042, "c": 7.714, "β": 94.03}, "minus_measured": {"volume": 0.34, "a": 0.31, "b": 0.041, "c": 0.028, "β": -0.47}, "volume_above_measured_percent": 2.2}, {"method": "PBE+D3", "program": "our DFT code", "values": {"volume": 15.81, "a": 26.755, "b": 7.049, "c": 7.733, "β": 94.08}, "minus_measured": {"volume": 0.36, "a": 0.262, "b": 0.048, "c": 0.047, "β": -0.42}, "volume_above_measured_percent": 2.4, "vCPU_hours": 0.57, "longest_run": "Our DFT code, PBE+D3 relaxation (46 atoms, 15 k-points, 10 steps): 24 s on 16 vCPUs (Intel Xeon)"}, {"method": "rev-vdW-DF2", "program": "VASP 6.6.1", "values": {"volume": 15.72, "a": 26.739, "b": 7.041, "c": 7.702, "β": 94}, "minus_measured": {"volume": 0.27, "a": 0.246, "b": 0.04, "c": 0.016, "β": -0.5}, "volume_above_measured_percent": 1.8}, {"method": "revPBE+D3", "program": "our DFT code", "caution": "Some of these results are doubtful; see the notes after them.", "values": {"volume": 15.84, "a": 26.748, "b": 7.044, "c": 7.756, "β": 94.1}, "minus_measured": {"volume": 0.39, "a": 0.255, "b": 0.043, "c": 0.07, "β": -0.4}, "volume_above_measured_percent": 2.6, "vCPU_hours": 1.2, "longest_run": "Our DFT code, revPBE+D3 single point with band energies (46 atoms, 15 k-points, bands at 34 k-points): 73 s on 16 vCPUs (Intel Xeon)", "notes_on_the_results": {"notes": ["D3's coefficients change steeply with this crystal's size, which may have given it a false cell, energy, modulus or magnetic order."]}}, {"method": "rVV10", "program": "VASP 6.6.1", "values": {"volume": 15.99, "a": 26.978, "b": 7.057, "c": 7.745, "β": 93.94}, "minus_measured": {"volume": 0.54, "a": 0.485, "b": 0.056, "c": 0.059, "β": -0.56}, "volume_above_measured_percent": 3.5}, {"method": "vdW-DF-cx", "program": "VASP 6.6.1", "values": {"volume": 15.54, "a": 26.638, "b": 7.016, "c": 7.668, "β": 94.01}, "minus_measured": {"volume": 0.09, "a": 0.145, "b": 0.015, "c": -0.018, "β": -0.49}, "volume_above_measured_percent": 0.6}, {"method": "vdW-DF2", "program": "VASP 6.6.1", "values": {"volume": 16.91, "a": 27.356, "b": 7.217, "c": 7.899, "β": 94.03}, "minus_measured": {"volume": 1.46, "a": 0.863, "b": 0.216, "c": 0.213, "β": -0.47}, "volume_above_measured_percent": 9.5}, {"method": "vdW-DF3-opt2", "program": "VASP 6.6.1", "values": {"volume": 15.59, "a": 26.696, "b": 7.014, "c": 7.677, "β": 93.97}, "minus_measured": {"volume": 0.14, "a": 0.203, "b": 0.013, "c": -0.009, "β": -0.53}, "volume_above_measured_percent": 0.9}], "meta-GGAs": [{"method": "LAK", "program": "VASP 6.6.1", "values": {"volume": 16.13, "a": 26.774, "b": 7.112, "c": 7.817, "β": 94.59}, "minus_measured": {"volume": 0.68, "a": 0.281, "b": 0.111, "c": 0.131, "β": 0.09}, "volume_above_measured_percent": 4.4}, {"method": "MS2", "program": "VASP 6.6.1", "values": {"volume": 15.74, "a": 26.651, "b": 7.071, "c": 7.706, "β": 94.41}, "minus_measured": {"volume": 0.29, "a": 0.158, "b": 0.07, "c": 0.02, "β": -0.09}, "volume_above_measured_percent": 1.9}, {"method": "revTPSS", "program": "VASP 6.6.1", "values": {"volume": 15.98, "a": 26.798, "b": 7.121, "c": 7.726, "β": 94.24}, "minus_measured": {"volume": 0.53, "a": 0.305, "b": 0.12, "c": 0.04, "β": -0.26}, "volume_above_measured_percent": 3.4}, {"method": "r²SCAN", "program": "our DFT code", "values": {"volume": 15.74, "a": 26.686, "b": 7.062, "c": 7.706, "β": 94.37}, "minus_measured": {"volume": 0.29, "a": 0.193, "b": 0.061, "c": 0.02, "β": -0.13}, "volume_above_measured_percent": 1.9, "vCPU_hours": 1.2, "longest_run": "Our DFT code, r²SCAN single point with band energies (46 atoms, 15 k-points, bands at 40 k-points): 53 s on 16 vCPUs (Intel Xeon)"}, {"method": "r²SCAN", "program": "VASP 6.6.1", "values": {"volume": 15.76, "a": 26.687, "b": 7.072, "c": 7.703, "β": 94.4}, "minus_measured": {"volume": 0.31, "a": 0.194, "b": 0.071, "c": 0.017, "β": -0.1}, "volume_above_measured_percent": 2.0}, {"method": "r²SCAN+D3", "program": "our DFT code", "values": {"volume": 15.45, "a": 26.584, "b": 6.996, "c": 7.663, "β": 94.3}, "minus_measured": {"volume": 0.0, "a": 0.091, "b": -0.005, "c": -0.023, "β": -0.2}, "volume_above_measured_percent": 0.0, "vCPU_hours": 0.75, "longest_run": "Our DFT code, r²SCAN+D3 relaxation (46 atoms, 15 k-points, 10 steps): 40 s on 16 vCPUs (AMD EPYC)"}, {"method": "r²SCAN+D4", "program": "our DFT code", "values": {"volume": 15.52, "a": 26.6, "b": 7.017, "c": 7.67, "β": 94.32}, "minus_measured": {"volume": 0.07, "a": 0.107, "b": 0.016, "c": -0.016, "β": -0.18}, "volume_above_measured_percent": 0.4, "vCPU_hours": 0.7, "longest_run": "Our DFT code, r²SCAN+D4 single point with band energies (46 atoms, 15 k-points, bands at 42 k-points): 32 s on 16 vCPUs (Intel Xeon)"}, {"method": "r²SCAN+rVV10", "program": "our DFT code", "values": {"volume": 15.35, "a": 26.543, "b": 6.976, "c": 7.647, "β": 94.26}, "minus_measured": {"volume": -0.1, "a": 0.05, "b": -0.025, "c": -0.039, "β": -0.24}, "volume_above_measured_percent": -0.7, "vCPU_hours": 2.2, "longest_run": "Our DFT code, r²SCAN+rVV10 single point with band energies (46 atoms, 15 k-points, bands at 46 k-points): 2.4 min on 16 vCPUs (Intel Xeon)"}, {"method": "SCAN", "program": "VASP 6.6.1", "values": {"volume": 15.63, "a": 26.666, "b": 7.032, "c": 7.691, "β": 94.25}, "minus_measured": {"volume": 0.18, "a": 0.173, "b": 0.031, "c": 0.005, "β": -0.25}, "volume_above_measured_percent": 1.2}], "hybrid functionals": [{"method": "B3LYP", "program": "our DFT code", "values": {"volume": 16.62, "a": 26.979, "b": 7.235, "c": 7.857, "β": 94.45}, "minus_measured": {"volume": 1.17, "a": 0.486, "b": 0.234, "c": 0.171, "β": -0.05}, "volume_above_measured_percent": 7.6, "vCPU_hours": 6.1, "longest_run": "Our DFT code, B3LYP relaxation (46 atoms, 6 k-points, 10 steps): 12 min on 16 vCPUs (Intel Xeon)"}, {"method": "HSE06", "program": "our DFT code", "values": {"volume": 16.0, "a": 26.674, "b": 7.141, "c": 7.751, "β": 94.52}, "minus_measured": {"volume": 0.55, "a": 0.181, "b": 0.14, "c": 0.065, "β": 0.02}, "volume_above_measured_percent": 3.6, "vCPU_hours": 4.3, "longest_run": "Our DFT code, HSE06 relaxation (46 atoms, 6 k-points, 8 steps): 6.5 min on 16 vCPUs (Intel Xeon)"}, {"method": "HSE06", "program": "VASP 6.6.1", "values": {"volume": 15.96, "a": 26.676, "b": 7.126, "c": 7.747, "β": 94.47}, "minus_measured": {"volume": 0.51, "a": 0.183, "b": 0.125, "c": 0.061, "β": -0.03}, "volume_above_measured_percent": 3.3}, {"method": "HSE06+D3", "program": "our DFT code", "values": {"volume": 15.23, "a": 26.422, "b": 6.966, "c": 7.635, "β": 94.35}, "minus_measured": {"volume": -0.22, "a": -0.071, "b": -0.035, "c": -0.051, "β": -0.15}, "volume_above_measured_percent": -1.4, "vCPU_hours": 3.7, "longest_run": "Our DFT code, HSE06 single point with band energies (46 atoms, 9 k-points, bands at 3 k-points): 3.4 min on 16 vCPUs (Intel Xeon)"}, {"method": "HSEsol", "program": "our DFT code", "values": {"volume": 15.3, "a": 26.463, "b": 7.001, "c": 7.62, "β": 94.34}, "minus_measured": {"volume": -0.15, "a": -0.03, "b": 0.0, "c": -0.066, "β": -0.16}, "volume_above_measured_percent": -0.9, "vCPU_hours": 14, "longest_run": "Our DFT code, HSEsol relaxation (46 atoms, 6 k-points, 8 steps): 41 min on 16 vCPUs (Intel Xeon)"}, {"method": "PBE0", "program": "our DFT code", "values": {"volume": 15.96, "a": 26.66, "b": 7.133, "c": 7.747, "β": 94.52}, "minus_measured": {"volume": 0.51, "a": 0.167, "b": 0.132, "c": 0.061, "β": 0.02}, "volume_above_measured_percent": 3.3, "vCPU_hours": 2.5, "longest_run": "Our DFT code, PBE0 relaxation (46 atoms, 6 k-points, 8 steps): 3.5 min on 16 vCPUs (AMD EPYC)"}, {"method": "r²SCAN0", "program": "our DFT code", "values": {"volume": 15.49, "a": 26.506, "b": 7.039, "c": 7.665, "β": 94.53}, "minus_measured": {"volume": 0.04, "a": 0.013, "b": 0.038, "c": -0.021, "β": 0.03}, "volume_above_measured_percent": 0.3, "vCPU_hours": 3.3, "longest_run": "Our DFT code, r²SCAN0 relaxation (46 atoms, 6 k-points, 10 steps): 5.2 min on 16 vCPUs (Intel Xeon)"}, {"method": "r²SCANh", "program": "our DFT code", "values": {"volume": 15.64, "a": 26.614, "b": 7.054, "c": 7.69, "β": 94.44}, "minus_measured": {"volume": 0.19, "a": 0.121, "b": 0.053, "c": 0.004, "β": -0.06}, "volume_above_measured_percent": 1.3, "vCPU_hours": 2.6, "longest_run": "Our DFT code, r²SCANh single point with band energies (46 atoms, 9 k-points, bands at 3 k-points): 3.4 min on 16 vCPUs (Intel Xeon)"}]}, "without_a_value": [{"methods": ["r²SCAN in ABINIT"]}, {"methods": ["r²SCAN-L in VASP"], "why": "Our set-up doesn't run it."}, {"methods": ["OFR2 in VASP"], "why": "Our set-up doesn't run it."}]}